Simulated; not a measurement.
{"formula": "Ti2Ga", "space_group": "P6_3/mmc", "property": "formation and cohesive energy", "units": {"formation energy": "eV per atom", "cohesive energy": "eV per atom"}, "notes": ["A measured enthalpy of formation is usually for about 298 K, and from the elements in their standard states. It includes zero-point motion and the heat that the compound and its elements take up from 0 K, which a calculated formation energy leaves out.", "The measured volume is a single paper's, mostly at room temperature, and other papers' can differ from it by 1 or 2%.", "The starting structure is a measured one from the Crystallography Open Database, with 6 atoms in the primitive cell.", "Each ground state has the lowest of a few collinear magnetic orders, which needn't be the real crystal's.", "A method without structure_from relaxed the crystal itself. Its time sums all of its runs on this crystal, with any search of magnetic orders. A method with structure_from starts from that ground state, whose runs its time leaves out, and so does one with relaxed_again_from, which then relaxes the crystal by its own method. Runs on elements and free atoms, which many crystals share, are mostly left out too. Machines differ, so like runs' times can differ severalfold. K-points are counted before symmetry."], "measured": [{"quantity": "enthalpy of formation", "value": -0.404, "conditions": "give or take 0.015, by high-temperature direct synthesis calorimetry, taken here to be of the form with space group P6_3/mmc", "source": "Meschel and Kleppa, Journal of Alloys and Compounds, 1999"}, {"quantity": "cohesive energy", "value": 4.61, "conditions": "as an enthalpy, which we made from the first enthalpy of formation above and the elements' measured enthalpies of atomisation at 298 K", "source": "for the elements, Cox et al., CODATA Key Values for Thermodynamics, 1989; McBride et al., NASA Glenn Coefficients for Calculating Thermodynamic Properties of Individual Species, 2002", "remark": "Vibrations, and the free atoms' spin–orbit coupling, usually put such a value below the cohesive energy that is calculated without them, most of all with light or with heavy elements."}], "calculated": {"learned potentials": [{"method": "MACE-MPA-0 (a learned potential that was trained on PBE), at its own relaxed structure and not DFT's", "program": "UPET 0.3.1; MACE 0.3.16; ASE 3.30", "values": {"formation energy": -0.423}, "minus_measured": {"formation energy": -0.019}, "vCPU_hours": 0.35, "longest_run": "The learned potentials MACE-MPA-0, PET-MAD, PET-OMat and PET-OMATPES, relaxation in each (2 atoms): 41 s on 4 vCPUs (AMD EPYC)", "time_is_shared_with": ["PET-OMATPES", "PET-OMat"]}, {"method": "PET-OMat (a learned potential that was trained on PBE), at its own relaxed structure and not DFT's", "program": "UPET 0.3.1; MACE 0.3.16; ASE 3.30", "values": {"formation energy": -0.407}, "minus_measured": {"formation energy": -0.003}, "vCPU_hours": 0.35, "longest_run": "The learned potentials MACE-MPA-0, PET-MAD, PET-OMat and PET-OMATPES, relaxation in each (2 atoms): 41 s on 4 vCPUs (AMD EPYC)", "time_is_shared_with": ["PET-OMATPES", "MACE-MPA-0"]}, {"method": "PET-OMATPES (a learned potential that was trained on r²SCAN), at its own relaxed structure and not DFT's", "program": "UPET 0.3.1; MACE 0.3.16; ASE 3.30", "values": {"formation energy": -0.475}, "minus_measured": {"formation energy": -0.071}, "vCPU_hours": 0.35, "longest_run": "The learned potentials MACE-MPA-0, PET-MAD, PET-OMat and PET-OMATPES, relaxation in each (2 atoms): 41 s on 4 vCPUs (AMD EPYC)", "time_is_shared_with": ["PET-OMat", "MACE-MPA-0"]}], "the local density approximation": [{"method": "LDA", "program": "our DFT code", "notes": ["Its PAW files were made for PBE, and in tests two programs' LDA formation energies typically differed by 0.01 eV per atom, and by 0.02 in oxides."], "values": {"formation energy": -0.452}, "minus_measured": {"formation energy": -0.048}, "volume_above_measured_percent": -6.9, "magnetic_order": "none", "vCPU_hours": 0.1, "longest_run": "Our DFT code, LDA single point (12 atoms, 224 k-points, spin-polarised, light settings): 13 s on 4 vCPUs (AMD EPYC)"}], "GGAs": [{"method": "AM05", "program": "VASP 6.6.1", "values": {"formation energy": -0.444}, "minus_measured": {"formation energy": -0.04}, "volume_above_measured_percent": -3.6, "magnetic_order": "none"}, {"method": "BLYP", "program": "our DFT code", "values": {"formation energy": -0.319}, "minus_measured": {"formation energy": 0.085}, "volume_above_measured_percent": 3.7, "magnetic_order": "none", "vCPU_hours": 0.23, "longest_run": "Our DFT code, BLYP single point (12 atoms, 224 k-points, spin-polarised, light settings): 30 s on 4 vCPUs (Intel Xeon)"}, {"method": "PBE", "program": "VASP 6.6.1", "values": {"formation energy": -0.402}, "minus_measured": {"formation energy": 0.002}, "volume_above_measured_percent": 0.3, "magnetic_order": "none"}, {"method": "PBE", "program": "our DFT code", "values": {"formation energy": -0.402}, "minus_measured": {"formation energy": 0.002}, "volume_above_measured_percent": 0.3, "magnetic_order": "none", "vCPU_hours": 0.2, "longest_run": "Our DFT code, PBE single point (12 atoms, 256 k-points, spin-polarised, light settings): 20 s on 4 vCPUs (AMD EPYC)"}, {"method": "PBEsol", "program": "our DFT code", "values": {"formation energy": -0.437}, "minus_measured": {"formation energy": -0.033}, "volume_above_measured_percent": -3.6, "magnetic_order": "none", "vCPU_hours": 0.25, "longest_run": "Our DFT code, PBEsol single point (12 atoms, 224 k-points, spin-polarised, light settings): 39 s on 4 vCPUs (Intel Xeon)"}, {"method": "PBEsol", "program": "VASP 6.6.1", "values": {"formation energy": -0.437}, "minus_measured": {"formation energy": -0.033}, "volume_above_measured_percent": -3.6, "magnetic_order": "none"}, {"method": "revPBE", "program": "our DFT code", "values": {"formation energy": -0.387}, "minus_measured": {"formation energy": 0.017}, "volume_above_measured_percent": 2.4, "magnetic_order": "none", "vCPU_hours": 0.28, "longest_run": "Our DFT code, revPBE single point (12 atoms, 256 k-points, spin-polarised, light settings): 58 s on 4 vCPUs (AMD EPYC)"}, {"method": "RPBE", "program": "our DFT code", "values": {"formation energy": -0.381}, "minus_measured": {"formation energy": 0.023}, "volume_above_measured_percent": 3.2, "magnetic_order": "none", "vCPU_hours": 0.22, "longest_run": "Our DFT code, RPBE single point (12 atoms, 256 k-points, spin-polarised, light settings): 25 s on 4 vCPUs (AMD EPYC)"}], "GGAs with dispersion forces": [{"method": "BEEF-vdW", "program": "VASP 6.6.1", "values": {"formation energy": -0.382}, "minus_measured": {"formation energy": 0.022}, "volume_above_measured_percent": 0.5, "magnetic_order": "none"}, {"method": "optB86b-vdW", "program": "VASP 6.6.1", "values": {"formation energy": -0.416}, "minus_measured": {"formation energy": -0.012}, "volume_above_measured_percent": -2.1, "magnetic_order": "none"}, {"method": "optB88-vdW", "program": "VASP 6.6.1", "values": {"formation energy": -0.395}, "minus_measured": {"formation energy": 0.009}, "volume_above_measured_percent": -0.9, "magnetic_order": "none"}, {"method": "PBE+D3", "program": "our DFT code", "values": {"formation energy": -0.436}, "minus_measured": {"formation energy": -0.032}, "volume_above_measured_percent": -4.2, "magnetic_order": "none", "vCPU_hours": 0.33, "longest_run": "Our DFT code, PBE+D3 single point (12 atoms, 256 k-points, spin-polarised, light settings): 63 s on 4 vCPUs (AMD EPYC)"}, {"method": "rev-vdW-DF2", "program": "VASP 6.6.1", "values": {"formation energy": -0.408}, "minus_measured": {"formation energy": -0.004}, "volume_above_measured_percent": -1.8, "magnetic_order": "none"}, {"method": "revPBE+D3", "program": "our DFT code", "values": {"formation energy": -0.456}, "minus_measured": {"formation energy": -0.052}, "volume_above_measured_percent": -6.3, "magnetic_order": "none", "vCPU_hours": 0.2, "longest_run": "Our DFT code, revPBE+D3 single point with band energies (6 atoms, 648 k-points, bands at 209 k-points): 22 s on 4 vCPUs (AMD EPYC)"}, {"method": "rVV10", "program": "VASP 6.6.1", "values": {"formation energy": -0.361}, "minus_measured": {"formation energy": 0.043}, "volume_above_measured_percent": 0.8, "magnetic_order": "none"}, {"method": "vdW-DF-cx", "program": "VASP 6.6.1", "values": {"formation energy": -0.433}, "minus_measured": {"formation energy": -0.029}, "volume_above_measured_percent": -3.1, "magnetic_order": "none"}, {"method": "vdW-DF2", "program": "VASP 6.6.1", "values": {"formation energy": -0.259}, "minus_measured": {"formation energy": 0.145}, "volume_above_measured_percent": 5.3, "magnetic_order": "none"}, {"method": "vdW-DF3-opt2", "program": "VASP 6.6.1", "values": {"formation energy": -0.41}, "minus_measured": {"formation energy": -0.006}, "volume_above_measured_percent": -2.3, "magnetic_order": "none"}, {"method": "BEEF-vdW, with its ensemble's spread", "program": "VASP 6.6.1", "relaxed_again_from": "r²SCAN", "uncertainty_of_the_calculation": {"formation energy": 0.07}, "values": {"formation energy": -0.382}, "minus_measured": {"formation energy": 0.022}}], "meta-GGAs": [{"method": "LAK", "program": "VASP 6.6.1", "values": {"formation energy": -0.442}, "minus_measured": {"formation energy": -0.038}, "volume_above_measured_percent": 4.3, "magnetic_order": "ferromagnetic", "notes_on_the_results": {"notes": ["Its formation energy is from ω-Ti (space group P6/mmm, ferrimagnetic in LAK, unlike the real metal; LAK puts this form 16 meV per atom lower than hcp Ti) and α-Ga (space group Cmce)."]}}, {"method": "MS2", "program": "VASP 6.6.1", "values": {"formation energy": -0.452}, "minus_measured": {"formation energy": -0.048}, "volume_above_measured_percent": -1.9, "magnetic_order": "none"}, {"method": "revTPSS", "program": "VASP 6.6.1", "notes": ["In our tests this functional took one or more elements, which it isn't run on, to energies that seem too low by over 0.1 eV per atom. A compound could do the same."], "values": {"formation energy": -0.47}, "minus_measured": {"formation energy": -0.066}, "volume_above_measured_percent": -2.9, "magnetic_order": "none"}, {"method": "r²SCAN", "program": "our DFT code", "values": {"formation energy": -0.46, "cohesive energy": 4.53}, "minus_measured": {"formation energy": -0.056, "cohesive energy": -0.08}, "volume_above_measured_percent": -0.2, "magnetic_order": "ferromagnetic", "vCPU_hours": 2.0, "longest_run": "Our DFT code, r²SCAN single point (24 atoms, 252 k-points, spin-polarised): 66 s on 16 vCPUs (Intel Xeon)", "notes_on_the_results": {"notes": ["Its formation energy is from ω-Ti (space group P6/mmm, lower in r²SCAN than its usual form) and α-Ga (space group Cmce)."]}}, {"method": "r²SCAN", "program": "VASP 6.6.1", "values": {"formation energy": -0.462, "cohesive energy": 4.52}, "minus_measured": {"formation energy": -0.058, "cohesive energy": -0.09}, "volume_above_measured_percent": -0.1, "magnetic_order": "ferromagnetic", "notes_on_the_results": {"notes": ["Its formation energy is from ω-Ti (space group P6/mmm, lower in r²SCAN than its usual form) and α-Ga (space group Cmce)."]}}, {"method": "r²SCAN", "program": "ABINIT 10.8.3", "values": {"formation energy": -0.461}, "minus_measured": {"formation energy": -0.057}, "volume_above_measured_percent": 0.4, "magnetic_order": "ferromagnetic", "notes_on_the_results": {"notes": ["Its formation energy is from ω-Ti (space group P6/mmm, lower in r²SCAN than its usual form) and α-Ga (space group Cmce)."]}}, {"method": "r²SCAN+D3", "program": "our DFT code", "values": {"formation energy": -0.475}, "minus_measured": {"formation energy": -0.071}, "volume_above_measured_percent": -2.4, "magnetic_order": "ferromagnetic", "vCPU_hours": 2.0, "longest_run": "Our DFT code, r²SCAN+D3 relaxation (12 atoms, 648 k-points, spin-polarised, 4 steps): 1.9 min on 16 vCPUs (AMD EPYC)"}, {"method": "r²SCAN+D4", "program": "our DFT code", "values": {"formation energy": -0.465}, "minus_measured": {"formation energy": -0.061}, "volume_above_measured_percent": -1.0, "magnetic_order": "ferromagnetic", "vCPU_hours": 2.3, "longest_run": "Our DFT code, r²SCAN+D4 single point (12 atoms, 648 k-points, spin-polarised): 78 s on 16 vCPUs (Intel Xeon)"}, {"method": "r²SCAN+rVV10", "program": "our DFT code", "values": {"formation energy": -0.471, "cohesive energy": 4.76}, "minus_measured": {"formation energy": -0.067, "cohesive energy": 0.15}, "volume_above_measured_percent": -1.1, "magnetic_order": "ferromagnetic", "vCPU_hours": 3.2, "longest_run": "Our DFT code, r²SCAN+rVV10 single point (24 atoms, 288 k-points, spin-polarised): 2.5 min on 16 vCPUs (Intel Xeon)", "notes_on_the_results": {"notes": ["Its formation energy is from ω-Ti (space group P6/mmm, lower in r²SCAN+rVV10 than its usual form) and α-Ga (space group Cmce)."]}}, {"method": "SCAN", "program": "VASP 6.6.1", "values": {"formation energy": -0.477}, "minus_measured": {"formation energy": -0.073}, "volume_above_measured_percent": -1.2, "magnetic_order": "antiferromagnetic", "notes_on_the_results": {"notes": ["Its formation energy is from ω-Ti (space group P6/mmm, ferrimagnetic in SCAN, unlike the real metal; SCAN puts this form 27 meV per atom lower than hcp Ti) and α-Ga (space group Cmce)."]}}], "hybrid functionals": [{"method": "HSE06", "program": "our DFT code", "values": {"formation energy": -0.46}, "minus_measured": {"formation energy": -0.056}, "volume_above_measured_percent": 0.4, "magnetic_order": "ferrimagnetic", "vCPU_hours": 28, "longest_run": "Our DFT code, HSE06 relaxation (12 atoms, 72 k-points, spin-polarised, 4 steps): 49 min on 16 vCPUs (AMD EPYC)", "notes_on_the_results": {"notes": ["Its relaxed structure has space group P-3m1.", "Its formation energy is from ω-Ti (space group P6/mmm, ferrimagnetic in the lowest state that our search found in HSE06, unlike the real metal; HSE06 puts this form 38 meV per atom lower than hcp Ti) and α-Ga (space group Cmce)."]}}, {"method": "HSE06+D3", "program": "our DFT code", "values": {"formation energy": -0.509}, "minus_measured": {"formation energy": -0.105}, "volume_above_measured_percent": -5.6, "magnetic_order": "ferromagnetic, undecided", "vCPU_hours": 20, "longest_run": "Our DFT code, HSE06+D3 relaxation (12 atoms, 72 k-points, spin-polarised, 5 steps): 23 min on 16 vCPUs (AMD EPYC)", "notes_on_the_results": {"notes": ["Its formation energy is from ω-Ti (space group P6/mmm, ferrimagnetic in the lowest state that our search found in HSE06+D3, unlike the real metal; HSE06+D3 puts this form 37 meV per atom lower than hcp Ti) and α-Ga (space group Cmce)."]}}, {"method": "HSEsol", "program": "our DFT code", "values": {"formation energy": -0.477}, "minus_measured": {"formation energy": -0.073}, "volume_above_measured_percent": -2.7, "magnetic_order": "ferromagnetic, undecided", "vCPU_hours": 20, "longest_run": "Our DFT code, HSEsol relaxation (12 atoms, 72 k-points, spin-polarised, 5 steps): 32 min on 16 vCPUs (AMD EPYC)", "notes_on_the_results": {"notes": ["Its formation energy is from ω-Ti (space group P6/mmm, ferrimagnetic in the lowest state that our search found in HSEsol, unlike the real metal; HSEsol puts this form 27 meV per atom lower than hcp Ti) and α-Ga (space group Cmce)."]}}, {"method": "r²SCAN0", "program": "our DFT code", "values": {"formation energy": -0.526}, "minus_measured": {"formation energy": -0.122}, "volume_above_measured_percent": 0.5, "magnetic_order": "ferrimagnetic", "vCPU_hours": 18, "longest_run": "Our DFT code, r²SCAN0 single point (12 atoms, 72 k-points, spin-polarised): 27 min on 16 vCPUs (AMD EPYC)", "notes_on_the_results": {"notes": ["Its relaxed structure has space group P-3m1.", "Its formation energy is from ω-Ti (space group P6/mmm, ferrimagnetic in the lowest state that our search found in r²SCAN0, unlike the real metal; r²SCAN0 puts this form 99 meV per atom lower than hcp Ti) and α-Ga (space group Cmce)."]}}, {"method": "r²SCANh", "program": "our DFT code", "values": {"formation energy": -0.486}, "minus_measured": {"formation energy": -0.082}, "volume_above_measured_percent": 0.2, "magnetic_order": "ferrimagnetic", "vCPU_hours": 16, "longest_run": "Our DFT code, r²SCANh single point (12 atoms, 72 k-points, spin-polarised): 15 min on 16 vCPUs (AMD EPYC)", "notes_on_the_results": {"notes": ["Its relaxed structure has space group P-3m1.", "Its formation energy is from ω-Ti (space group P6/mmm, ferrimagnetic in the lowest state that our search found in r²SCANh, unlike the real metal; r²SCANh puts this form 41 meV per atom lower than hcp Ti) and α-Ga (space group Cmce)."]}}], "the RPA": [{"method": "RPA", "program": "VASP 6.6.1", "structure_from": "r²SCAN", "magnetic_order_of_its_ground_state": "ferromagnetic", "qualified_as": {"formation energy": "from hcp Ti"}, "uncertainty_of_the_calculation": {"formation energy": 0.04, "cohesive energy": 0.41}, "notes": ["In our two tests on magnetic alloys the RPA was no surer than r²SCAN: both came within 0.02 eV per atom of CoPt's measured formation enthalpy, and bound FePt about 0.1 too strongly.", "The RPA's orbitals, r²SCAN's and not PBEsol's, were chosen here partly because they matched measured energies and volumes slightly better, in tests that may have included this crystal."], "values": {"formation energy": -0.38, "cohesive energy": 4.35}, "minus_measured": {"formation energy": 0.02, "cohesive energy": -0.26}}]}, "without_a_value": [{"methods": ["HSE06 in VASP"], "why": "It gave no result. The electrons did not reach self-consistency."}, {"methods": ["r²SCAN-L in VASP"], "why": "It gave no result. The electrons settled in another state when the bands were calculated."}, {"methods": ["AFQMC on cohesion, on r²SCAN in our DFT code"], "why": "Our set-up doesn't run it: As it's set up here, AFQMC walks closed shells at one k-point, so it takes only an insulator without moments, and this crystal isn't one."}, {"methods": ["diffusion Monte Carlo on cohesion, on r²SCAN in our DFT code"], "why": "Our set-up doesn't run it: As it's set up here, diffusion Monte Carlo takes only an insulator without moments, and this crystal isn't one."}]}